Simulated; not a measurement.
{"formula": "CuP2", "space_group": "P2_1/c", "property": "permittivity and refractive index", "units": {}, "notes": ["The starting structure is a measured one from the Crystallography Open Database, with 12 atoms in the primitive cell.", "A method without structure_from relaxed the crystal itself. Its time sums all of its runs on this crystal, with any search of magnetic orders. A method with structure_from starts from that ground state, whose runs its time leaves out, and so does one with relaxed_again_from, which then relaxes the crystal by its own method. Runs on elements and free atoms, which many crystals share, are mostly left out too. Machines differ, so like runs' times can differ severalfold. K-points are counted before symmetry."], "measured": [{"quantity": "electronic permittivity", "value": 10.5, "conditions": "give or take 1, at room temperature, by spectroscopic ellipsometry, on a polycrystalline film", "source": "Crovetto et al., Journal of the American Chemical Society, 2022"}], "calculated": {"hybrid functionals": [{"method": "r²SCAN with independent particles and HSE06's gap", "program": "dft", "structure_from": "r²SCAN", "calculation": "an absorption spectrum", "qualified_as": {"electronic permittivity": "a mean over directions"}, "values": {"electronic permittivity": 13.1}, "minus_measured": {"electronic permittivity": 2.6}, "vCPU_hours": 0.54, "longest_run": "r²SCAN single point with independent-particle optics (12 atoms, 100 k-points, 40 empty bands): 6.0 min on 4 vCPUs (AMD EPYC)"}]}}